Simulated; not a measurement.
{"formula": "Sb2Te3", "space_group": "R-3m", "property": "optical phonons", "units": {"highest phonon at Γ without LO–TO splitting": "cm⁻¹"}, "notes": ["A measured frequency includes anharmonicity, which a harmonic one leaves out, and a mode that the measurement doesn't see can lie higher.", "The starting structure is a measured one from the Crystallography Open Database, with 5 atoms in the primitive cell.", "A method without structure_from relaxed the crystal itself. Its time sums all of its runs on this crystal, with any search of magnetic orders. A method with structure_from starts from that ground state, whose runs its time leaves out, and so does one with relaxed_again_from, which then relaxes the crystal by its own method. Runs on elements and free atoms, which many crystals share, are mostly left out too. Machines differ, so like runs' times can differ severalfold. K-points are counted before symmetry."], "notes_on_several_methods": [{"methods": ["B3LYP", "HSE06", "HSEsol", "PBE0", "r²SCAN0", "r²SCANh"], "note": "The force constants come from a coarser k-mesh than usual, and are corrected by the change that r²SCAN shows between the two."}], "caution": "Some of these results are doubtful; see the notes after them.", "measured": [{"quantity": "highest zone-centre phonon that isn't an LO mode", "value": 165, "conditions": "at room temperature, by Raman spectroscopy, on a single crystal", "source": "Sultana et al., arXiv:1804.02131, 2018"}], "calculated": {"learned potentials": [{"method": "PET-MAD, harmonic, on a structure that the potential relaxed and DFT didn't", "program": "the learned potential PET-MAD", "relaxed_again_from": "r²SCAN+rVV10", "calculation": "harmonic phonons in a learned potential", "notes": ["PET-MAD learned no dispersion forces, so the low modes that move whole layers, chains or molecules are unsure."], "values": {"highest phonon at Γ without LO–TO splitting": 175}, "minus_measured": {"highest phonon at Γ without LO–TO splitting": 10}, "vCPU_hours": 0.027, "longest_run": "phonopy, phonon spectrum and thermal properties from given force constants (5 atoms): 2 s on 4 vCPUs (AMD EPYC)"}, {"method": "PET-OMAD, harmonic, on a structure that the potential relaxed and DFT didn't", "program": "the learned potential PET-OMAD", "relaxed_again_from": "r²SCAN+rVV10", "calculation": "harmonic phonons in a learned potential", "notes": ["PET-OMAD learned no dispersion forces, so the low modes that move whole layers, chains or molecules are unsure."], "values": {"highest phonon at Γ without LO–TO splitting": 156}, "minus_measured": {"highest phonon at Γ without LO–TO splitting": -9}, "vCPU_hours": 0.021, "longest_run": "phonopy, phonon spectrum and thermal properties from given force constants (5 atoms): 2 s on 4 vCPUs (AMD EPYC)"}, {"method": "PET-OMat, harmonic, on a structure that the potential relaxed and DFT didn't", "program": "the learned potential PET-OMat", "relaxed_again_from": "r²SCAN+rVV10", "calculation": "harmonic phonons in a learned potential", "notes": ["PET-OMat learned no dispersion forces, so the low modes that move whole layers, chains or molecules are unsure."], "values": {"highest phonon at Γ without LO–TO splitting": 168}, "minus_measured": {"highest phonon at Γ without LO–TO splitting": 3}, "vCPU_hours": 0.024, "longest_run": "phonopy, phonon spectrum and thermal properties from given force constants (5 atoms): 2 s on 4 vCPUs (AMD EPYC)"}], "the local density approximation": [{"method": "LDA", "program": "our DFT code", "structure_from": "LDA", "calculation": "lattice dynamics at Γ", "values": {"highest phonon at Γ without LO–TO splitting": 166}, "minus_measured": {"highest phonon at Γ without LO–TO splitting": 1}, "vCPU_hours": 1.9, "longest_run": "Our DFT code, LDA DFPT Γ-point phonons with their ground state (5 atoms, 722 k-points): 7.0 min on 16 vCPUs (Intel Xeon)"}], "GGAs": [{"method": "AM05", "program": "VASP 6.6.1", "structure_from": "AM05", "calculation": "lattice dynamics at Γ", "values": {"highest phonon at Γ without LO–TO splitting": 171}, "minus_measured": {"highest phonon at Γ without LO–TO splitting": 6}}, {"method": "BLYP", "program": "our DFT code", "structure_from": "BLYP", "calculation": "lattice dynamics at Γ", "caution": "Some of these results are doubtful; see the notes after them.", "values": {"highest phonon at Γ without LO–TO splitting": 154}, "minus_measured": {"highest phonon at Γ without LO–TO splitting": -11}, "vCPU_hours": 3.3, "longest_run": "Our DFT code, BLYP DFPT Γ-point phonons with their ground state (5 atoms, 361 k-points): 9.3 min on 16 vCPUs (Intel Xeon)"}, {"method": "PBE", "program": "our DFT code", "structure_from": "PBE", "calculation": "lattice dynamics at Γ", "values": {"highest phonon at Γ without LO–TO splitting": 164}, "minus_measured": {"highest phonon at Γ without LO–TO splitting": -1}, "vCPU_hours": 2.3, "longest_run": "Our DFT code, PBE DFPT Γ-point phonons with their ground state (5 atoms, 968 k-points): 7.5 min on 16 vCPUs (Intel Xeon)"}, {"method": "PBEsol", "program": "our DFT code", "structure_from": "PBEsol", "calculation": "lattice dynamics at Γ", "values": {"highest phonon at Γ without LO–TO splitting": 165}, "minus_measured": {"highest phonon at Γ without LO–TO splitting": 0}, "vCPU_hours": 0.64, "longest_run": "Our DFT code, PBEsol DFPT Γ-point phonons with their ground state (5 atoms, 722 k-points): 2.4 min on 16 vCPUs (Intel Xeon)"}, {"method": "PBEsol, harmonic, on the crystal relaxed again in that", "program": "our DFT code", "relaxed_again_from": "r²SCAN+rVV10", "calculation": "harmonic phonons", "caution": "Some of these results are doubtful; see the notes after them.", "values": {"highest phonon at Γ without LO–TO splitting": 166}, "minus_measured": {"highest phonon at Γ without LO–TO splitting": 1}, "vCPU_hours": 5.5, "longest_run": "Our DFT code, PBEsol single point (10 atoms, 392 k-points): 97 s on 16 vCPUs (Intel Xeon)", "notes_on_the_results": {"notes": ["The crystal was first relaxed again in that method, from 32.84 to 31.49 Å³ per atom. That method has no dispersion forces, so the low modes that move whole layers, chains or molecules are unsure.", "The band gap in PBEsol is too small for Born charges, so the LO–TO splitting is left out near Γ, and the top of each band of modes may be too low."]}}, {"method": "revPBE", "program": "our DFT code", "structure_from": "revPBE", "calculation": "lattice dynamics at Γ", "caution": "Some of these results are doubtful; see the notes after them.", "values": {"highest phonon at Γ without LO–TO splitting": 165}, "minus_measured": {"highest phonon at Γ without LO–TO splitting": 0}, "vCPU_hours": 1.5, "longest_run": "Our DFT code, revPBE DFPT Γ-point phonons with their ground state (5 atoms, 432 k-points): 5.3 min on 16 vCPUs (Intel Xeon)"}, {"method": "RPBE", "program": "our DFT code", "structure_from": "RPBE", "calculation": "lattice dynamics at Γ", "caution": "Some of these results are doubtful; see the notes after them.", "values": {"highest phonon at Γ without LO–TO splitting": 163}, "minus_measured": {"highest phonon at Γ without LO–TO splitting": -2}, "vCPU_hours": 1.5, "longest_run": "Our DFT code, RPBE DFPT Γ-point phonons with their ground state (5 atoms, 432 k-points): 5.3 min on 16 vCPUs (Intel Xeon)"}], "GGAs with dispersion forces": [{"method": "BEEF-vdW", "program": "VASP 6.6.1", "structure_from": "BEEF-vdW", "calculation": "lattice dynamics at Γ", "values": {"highest phonon at Γ without LO–TO splitting": 161}, "minus_measured": {"highest phonon at Γ without LO–TO splitting": -4}}, {"method": "optB86b-vdW", "program": "VASP 6.6.1", "structure_from": "optB86b-vdW", "calculation": "lattice dynamics at Γ", "values": {"highest phonon at Γ without LO–TO splitting": 163}, "minus_measured": {"highest phonon at Γ without LO–TO splitting": -2}}, {"method": "optB88-vdW", "program": "VASP 6.6.1", "structure_from": "optB88-vdW", "calculation": "lattice dynamics at Γ", "values": {"highest phonon at Γ without LO–TO splitting": 161}, "minus_measured": {"highest phonon at Γ without LO–TO splitting": -4}}, {"method": "PBE+D3", "program": "our DFT code", "structure_from": "PBE+D3", "calculation": "lattice dynamics at Γ", "values": {"highest phonon at Γ without LO–TO splitting": 167}, "minus_measured": {"highest phonon at Γ without LO–TO splitting": 2}, "vCPU_hours": 1.5, "longest_run": "Our DFT code, PBE+D3 DFPT Γ-point phonons with their ground state (5 atoms, 722 k-points): 5.5 min on 16 vCPUs (AMD EPYC)"}, {"method": "rev-vdW-DF2", "program": "VASP 6.6.1", "structure_from": "rev-vdW-DF2", "calculation": "lattice dynamics at Γ", "values": {"highest phonon at Γ without LO–TO splitting": 162}, "minus_measured": {"highest phonon at Γ without LO–TO splitting": -3}}, {"method": "revPBE+D3", "program": "our DFT code", "structure_from": "revPBE+D3", "calculation": "lattice dynamics at Γ", "values": {"highest phonon at Γ without LO–TO splitting": 171}, "minus_measured": {"highest phonon at Γ without LO–TO splitting": 6}, "vCPU_hours": 0.64, "longest_run": "Our DFT code, revPBE+D3 DFPT Γ-point phonons with their ground state (5 atoms, 722 k-points): 2.4 min on 16 vCPUs (Intel Xeon)"}, {"method": "rVV10", "program": "VASP 6.6.1", "structure_from": "rVV10", "calculation": "lattice dynamics at Γ", "values": {"highest phonon at Γ without LO–TO splitting": 156}, "minus_measured": {"highest phonon at Γ without LO–TO splitting": -9}}, {"method": "vdW-DF-cx", "program": "VASP 6.6.1", "structure_from": "vdW-DF-cx", "calculation": "lattice dynamics at Γ", "values": {"highest phonon at Γ without LO–TO splitting": 165}, "minus_measured": {"highest phonon at Γ without LO–TO splitting": 0}}, {"method": "vdW-DF2", "program": "VASP 6.6.1", "structure_from": "vdW-DF2", "calculation": "lattice dynamics at Γ", "caution": "Some of these results are doubtful; see the notes after them.", "values": {"highest phonon at Γ without LO–TO splitting": 146}, "minus_measured": {"highest phonon at Γ without LO–TO splitting": -19}, "notes_on_the_results": {"notes": ["The lowest frequency is too near zero to tell whether the crystal would distort, since for such a vibration a real one under 20 cm⁻¹ can't be told from an imaginary one."]}}, {"method": "vdW-DF3-opt2", "program": "VASP 6.6.1", "structure_from": "vdW-DF3-opt2", "calculation": "lattice dynamics at Γ", "values": {"highest phonon at Γ without LO–TO splitting": 162}, "minus_measured": {"highest phonon at Γ without LO–TO splitting": -3}}], "meta-GGAs": [{"method": "LAK", "program": "VASP 6.6.1", "structure_from": "LAK", "calculation": "lattice dynamics at Γ", "values": {"highest phonon at Γ without LO–TO splitting": 163}, "minus_measured": {"highest phonon at Γ without LO–TO splitting": -2}}, {"method": "MS2", "program": "VASP 6.6.1", "structure_from": "MS2", "calculation": "lattice dynamics at Γ", "values": {"highest phonon at Γ without LO–TO splitting": 172}, "minus_measured": {"highest phonon at Γ without LO–TO splitting": 7}}, {"method": "OFR2", "program": "VASP 6.6.1", "structure_from": "OFR2", "calculation": "lattice dynamics at Γ", "values": {"highest phonon at Γ without LO–TO splitting": 172}, "minus_measured": {"highest phonon at Γ without LO–TO splitting": 7}}, {"method": "r²SCAN", "program": "our DFT code", "structure_from": "r²SCAN", "calculation": "lattice dynamics at Γ", "values": {"highest phonon at Γ without LO–TO splitting": 171}, "minus_measured": {"highest phonon at Γ without LO–TO splitting": 6}, "vCPU_hours": 8.4, "longest_run": "Our DFT code, r²SCAN DFPT Γ-point phonons with their ground state (5 atoms, 968 k-points): 27 min on 16 vCPUs (Intel Xeon)"}, {"method": "r²SCAN+D3", "program": "our DFT code", "structure_from": "r²SCAN+D3", "calculation": "lattice dynamics at Γ", "values": {"highest phonon at Γ without LO–TO splitting": 173}, "minus_measured": {"highest phonon at Γ without LO–TO splitting": 8}, "vCPU_hours": 3.7, "longest_run": "Our DFT code, r²SCAN+D3 DFPT Γ-point phonons with their ground state (5 atoms, 968 k-points): 9.1 min on 16 vCPUs (Intel Xeon)"}, {"method": "r²SCAN+D4", "program": "our DFT code", "structure_from": "r²SCAN+D4", "calculation": "lattice dynamics at Γ", "values": {"highest phonon at Γ without LO–TO splitting": 173}, "minus_measured": {"highest phonon at Γ without LO–TO splitting": 8}, "vCPU_hours": 0.57, "longest_run": "Our DFT code, r²SCAN+D4 finite-difference Γ-point phonons with their ground state (5 atoms, 968 k-points): 69 s on 16 vCPUs (Intel Xeon)"}, {"method": "r²SCAN+rVV10", "program": "our DFT code", "structure_from": "r²SCAN+rVV10", "calculation": "lattice dynamics at Γ", "values": {"highest phonon at Γ without LO–TO splitting": 172}, "minus_measured": {"highest phonon at Γ without LO–TO splitting": 7}, "vCPU_hours": 2.3, "longest_run": "Our DFT code, r²SCAN+rVV10 finite-difference Γ-point phonons with their ground state (5 atoms, 968 k-points): 5.0 min on 16 vCPUs (Intel Xeon)"}, {"method": "r²SCAN+rVV10, harmonic", "program": "our DFT code", "structure_from": "r²SCAN+rVV10", "calculation": "harmonic phonons", "values": {"highest phonon at Γ without LO–TO splitting": 173}, "minus_measured": {"highest phonon at Γ without LO–TO splitting": 8}, "vCPU_hours": 18, "longest_run": "Our DFT code, r²SCAN+rVV10 single point (10 atoms, 972 k-points): 5.9 min on 16 vCPUs (Intel Xeon)", "notes_on_the_results": {"notes": ["The band gap in r²SCAN+rVV10 is too small for Born charges, so the LO–TO splitting is left out near Γ, and the top of each band of modes may be too low."]}}, {"method": "SCAN", "program": "VASP 6.6.1", "structure_from": "SCAN", "calculation": "lattice dynamics at Γ", "values": {"highest phonon at Γ without LO–TO splitting": 168}, "minus_measured": {"highest phonon at Γ without LO–TO splitting": 3}}], "hybrid functionals": [{"method": "B3LYP", "program": "our DFT code", "structure_from": "B3LYP", "calculation": "lattice dynamics at Γ", "notes": ["An imaginary frequency means that in B3LYP the crystal would distort along that vibration."], "caution": "Some of these results are doubtful; see the notes after them.", "values": {"highest phonon at Γ without LO–TO splitting": 169}, "minus_measured": {"highest phonon at Γ without LO–TO splitting": 4}, "vCPU_hours": 7.9, "longest_run": "Our DFT code, B3LYP DFPT Γ-point phonons with their ground state (5 atoms, 64 k-points): 14 min on 32 vCPUs (AMD EPYC)"}, {"method": "HSE06", "program": "our DFT code", "structure_from": "HSE06", "calculation": "lattice dynamics at Γ", "values": {"highest phonon at Γ without LO–TO splitting": 178}, "minus_measured": {"highest phonon at Γ without LO–TO splitting": 13}, "vCPU_hours": 12, "longest_run": "Our DFT code, HSE06 DFPT Γ-point phonons with their ground state (5 atoms, 121 k-points): 21 min on 32 vCPUs (Intel Xeon)"}, {"method": "HSEsol", "program": "our DFT code", "structure_from": "HSEsol", "calculation": "lattice dynamics at Γ", "values": {"highest phonon at Γ without LO–TO splitting": 178}, "minus_measured": {"highest phonon at Γ without LO–TO splitting": 13}, "vCPU_hours": 11, "longest_run": "Our DFT code, HSEsol DFPT Γ-point phonons with their ground state (5 atoms, 100 k-points): 16 min on 32 vCPUs (AMD EPYC)"}, {"method": "PBE0", "program": "our DFT code", "structure_from": "PBE0", "calculation": "lattice dynamics at Γ", "values": {"highest phonon at Γ without LO–TO splitting": 180}, "minus_measured": {"highest phonon at Γ without LO–TO splitting": 15}, "vCPU_hours": 17, "longest_run": "Our DFT code, PBE0 DFPT Γ-point phonons with their ground state (5 atoms, 121 k-points): 24 min on 32 vCPUs (Intel Xeon)"}, {"method": "r²SCAN0", "program": "our DFT code", "structure_from": "r²SCAN0", "calculation": "lattice dynamics at Γ", "values": {"highest phonon at Γ without LO–TO splitting": 182}, "minus_measured": {"highest phonon at Γ without LO–TO splitting": 17}, "vCPU_hours": 7.4, "longest_run": "Our DFT code, r²SCAN0 DFPT Γ-point phonons with their ground state (5 atoms, 100 k-points): 11 min on 32 vCPUs (AMD EPYC)"}, {"method": "r²SCANh", "program": "our DFT code", "structure_from": "r²SCANh", "calculation": "lattice dynamics at Γ", "values": {"highest phonon at Γ without LO–TO splitting": 177}, "minus_measured": {"highest phonon at Γ without LO–TO splitting": 12}, "vCPU_hours": 14, "longest_run": "Our DFT code, r²SCANh DFPT Γ-point phonons with their ground state (5 atoms, 121 k-points): 23 min on 32 vCPUs (AMD EPYC)"}]}, "without_a_value": [{"methods": ["lattice dynamics at Γ, on HSE06+D3 in our DFT code"], "why": "It ran, and gave no value of this that we count. Its report says: This tool's values are printed only as calculated, and are too unsure to count as results. It has a soft vibration that may be polar, which may need a finer k-mesh than is used for a cell of this size."}, {"methods": ["lattice dynamics at Γ, on r²SCAN-L in VASP"], "why": "It gave no result. The electrons did not reach self-consistency in VASP."}], "notes_on_the_results": {"notes_on_several_methods": [{"methods": ["BLYP", "revPBE", "RPBE", "revTPSS", "B3LYP"], "note": "Its relaxation moved far from the starting structure, so its bonding may differ from the real crystal's."}, {"methods": ["BLYP", "revPBE", "RPBE", "B3LYP"], "note": "Its layers, chains or molecules are all but unbound in this functional, so its volume probably depends on where the relaxation stopped."}]}}